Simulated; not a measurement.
{"formula": "UO2", "space_group": "Fm-3m", "property": "formation and cohesive energy", "units": {"formation energy": "eV per atom", "cohesive energy": "eV per atom"}, "notes": ["A measured enthalpy of formation is usually for about 298 K, and from the elements in their standard states. It includes zero-point motion and the heat that the compound and its elements take up from 0 K, which a calculated formation energy leaves out.", "The measured volume is a single paper's, mostly at room temperature, and other papers' can differ from it by 1 or 2%.", "The starting structure is a measured one from the Crystallography Open Database, with 3 atoms in the primitive cell.", "Each ground state has the lowest of a few collinear magnetic orders, which needn't be the real crystal's.", "A method without structure_from relaxed the crystal itself. Its time sums all of its runs on this crystal, with any search of magnetic orders. A method with structure_from starts from that ground state, whose runs its time leaves out, and so does one with relaxed_again_from, which then relaxes the crystal by its own method. Runs on elements and free atoms, which many crystals share, are mostly left out too. Machines differ, so like runs' times can differ severalfold. K-points are counted before symmetry."], "notes_on_several_methods": [{"methods": ["LDA", "BLYP", "PBE", "PBEsol", "revPBE", "RPBE", "BEEF-vdW", "optB86b-vdW", "optB88-vdW", "PBE+D3", "rev-vdW-DF2", "revPBE+D3", "rVV10", "vdW-DF-cx", "vdW-DF2", "vdW-DF3-opt2", "revTPSS", "SCAN"], "note": "The ground state's runs didn't search the filling of the open d or f shell, so a state of lower energy, perhaps with a gap, may have been missed."}], "measured": [{"quantity": "enthalpy of formation", "value": -3.748, "conditions": "at 298 K, taken here to be of the form with space group Fm-3m", "source": "quoted by the Engineering ToolBox"}, {"quantity": "cohesive energy", "value": 7.31, "conditions": "as an enthalpy, which we made from the first enthalpy of formation above and the elements' measured enthalpies of atomisation at 298 K", "source": "for the elements, Cox et al., CODATA Key Values for Thermodynamics, 1989", "remark": "Vibrations, and the free atoms' spin–orbit coupling, usually put such a value below the cohesive energy that is calculated without them, most of all with light or with heavy elements."}], "calculated": {"learned potentials": [{"method": "MACE-MPA-0 (a learned potential that was trained on PBE), at its own relaxed structure and not DFT's", "program": "UPET 0.3.1; MACE 0.3.16; ASE 3.30", "values": {"formation energy": -3.222}, "minus_measured": {"formation energy": 0.526}, "vCPU_hours": 0.56, "longest_run": "The learned potentials MACE-MPA-0, PET-OMat and PET-OMATPES, relaxation in each (48 atoms): 60 s on 4 vCPUs (AMD EPYC)", "time_is_shared_with": ["PET-OMATPES", "PET-OMat"]}, {"method": "PET-OMat (a learned potential that was trained on PBE), at its own relaxed structure and not DFT's", "program": "UPET 0.3.1; MACE 0.3.16; ASE 3.30", "values": {"formation energy": -3.287}, "minus_measured": {"formation energy": 0.461}, "vCPU_hours": 0.56, "longest_run": "The learned potentials MACE-MPA-0, PET-OMat and PET-OMATPES, relaxation in each (48 atoms): 60 s on 4 vCPUs (AMD EPYC)", "time_is_shared_with": ["PET-OMATPES", "MACE-MPA-0"]}, {"method": "PET-OMATPES (a learned potential that was trained on r²SCAN), at its own relaxed structure and not DFT's", "program": "UPET 0.3.1; MACE 0.3.16; ASE 3.30", "values": {"formation energy": -3.691}, "minus_measured": {"formation energy": 0.057}, "vCPU_hours": 0.56, "longest_run": "The learned potentials MACE-MPA-0, PET-OMat and PET-OMATPES, relaxation in each (48 atoms): 60 s on 4 vCPUs (AMD EPYC)", "time_is_shared_with": ["PET-OMat", "MACE-MPA-0"]}], "the local density approximation": [{"method": "LDA", "program": "our DFT code", "notes": ["Its PAW files were made for PBE, and in tests two programs' LDA formation energies typically differed by 0.01 eV per atom, and by 0.02 in oxides."], "values": {"formation energy": -3.525}, "minus_measured": {"formation energy": 0.223}, "volume_above_measured_percent": -8.0, "magnetic_order": "ferromagnetic", "vCPU_hours": 0.31, "longest_run": "Our DFT code, LDA relaxation (3 atoms, 20×20×20 k-mesh, spin-polarised, 4 steps): 23 s on 4 vCPUs (AMD EPYC)"}], "GGAs": [{"method": "BLYP", "program": "our DFT code", "values": {"formation energy": -3.502}, "minus_measured": {"formation energy": 0.246}, "volume_above_measured_percent": 1.8, "magnetic_order": "ferromagnetic", "vCPU_hours": 0.33, "longest_run": "Our DFT code, BLYP relaxation (3 atoms, 6,912 k-points, spin-polarised, 2 steps): 19 s on 4 vCPUs (AMD EPYC)"}, {"method": "PBE", "program": "VASP 6.6.1", "values": {"formation energy": -3.262}, "minus_measured": {"formation energy": 0.486}, "volume_above_measured_percent": -2.7, "magnetic_order": "ferromagnetic"}, {"method": "PBE", "program": "our DFT code", "values": {"formation energy": -3.247}, "minus_measured": {"formation energy": 0.501}, "volume_above_measured_percent": -2.5, "magnetic_order": "ferromagnetic", "vCPU_hours": 0.29, "longest_run": "Our DFT code, PBE relaxation (12 atoms, 256 k-points, spin-polarised, 6 steps): 18 s on 16 vCPUs (Intel Xeon)"}, {"method": "PBEsol", "program": "our DFT code", "values": {"formation energy": -3.263}, "minus_measured": {"formation energy": 0.485}, "volume_above_measured_percent": -6.1, "magnetic_order": "ferromagnetic", "vCPU_hours": 0.22, "longest_run": "Our DFT code, PBEsol single point (12 atoms, 675 k-points, spin-polarised): 25 s on 4 vCPUs (AMD EPYC)"}, {"method": "PBEsol", "program": "VASP 6.6.1", "values": {"formation energy": -3.281}, "minus_measured": {"formation energy": 0.467}, "volume_above_measured_percent": -6.3, "magnetic_order": "ferromagnetic"}, {"method": "revPBE", "program": "our DFT code", "values": {"formation energy": -3.095}, "minus_measured": {"formation energy": 0.653}, "volume_above_measured_percent": -1.0, "magnetic_order": "ferromagnetic", "vCPU_hours": 0.34, "longest_run": "Our DFT code, revPBE relaxation (12 atoms, 256 k-points, spin-polarised, 6 steps): 22 s on 16 vCPUs (Intel Xeon)"}, {"method": "RPBE", "program": "our DFT code", "values": {"formation energy": -3.087}, "minus_measured": {"formation energy": 0.661}, "volume_above_measured_percent": -0.4, "magnetic_order": "ferromagnetic", "vCPU_hours": 0.35, "longest_run": "Our DFT code, RPBE single point (6 atoms, 216 k-points, spin-polarised, light settings): 21 s on 4 vCPUs (AMD EPYC)"}], "GGAs with dispersion forces": [{"method": "BEEF-vdW", "program": "VASP 6.6.1", "values": {"formation energy": -3.36}, "minus_measured": {"formation energy": 0.388}, "volume_above_measured_percent": -0.6, "magnetic_order": "ferromagnetic"}, {"method": "optB86b-vdW", "program": "VASP 6.6.1", "values": {"formation energy": -3.451}, "minus_measured": {"formation energy": 0.297}, "volume_above_measured_percent": -4.0, "magnetic_order": "ferromagnetic"}, {"method": "optB88-vdW", "program": "VASP 6.6.1", "values": {"formation energy": -3.595}, "minus_measured": {"formation energy": 0.153}, "volume_above_measured_percent": -2.5, "magnetic_order": "ferromagnetic"}, {"method": "PBE+D3", "program": "our DFT code", "values": {"formation energy": -3.239}, "minus_measured": {"formation energy": 0.509}, "volume_above_measured_percent": -4.1, "magnetic_order": "ferromagnetic", "vCPU_hours": 0.27, "longest_run": "Our DFT code, PBE+D3 single point (12 atoms, 675 k-points, spin-polarised): 26 s on 4 vCPUs (AMD EPYC)"}, {"method": "rev-vdW-DF2", "program": "VASP 6.6.1", "values": {"formation energy": -3.443}, "minus_measured": {"formation energy": 0.305}, "volume_above_measured_percent": -3.8, "magnetic_order": "ferromagnetic"}, {"method": "revPBE+D3", "program": "our DFT code", "values": {"formation energy": -3.103}, "minus_measured": {"formation energy": 0.645}, "volume_above_measured_percent": -4.2, "magnetic_order": "ferromagnetic", "vCPU_hours": 0.27, "longest_run": "Our DFT code, revPBE+D3 single point (12 atoms, 675 k-points, spin-polarised): 54 s on 4 vCPUs (AMD EPYC)"}, {"method": "rVV10", "program": "VASP 6.6.1", "values": {"formation energy": -3.598}, "minus_measured": {"formation energy": 0.15}, "volume_above_measured_percent": 0.9, "magnetic_order": "antiferromagnetic, undecided"}, {"method": "vdW-DF-cx", "program": "VASP 6.6.1", "values": {"formation energy": -3.354}, "minus_measured": {"formation energy": 0.394}, "volume_above_measured_percent": -5.2, "magnetic_order": "ferromagnetic"}, {"method": "vdW-DF2", "program": "VASP 6.6.1", "values": {"formation energy": -3.853}, "minus_measured": {"formation energy": -0.105}, "volume_above_measured_percent": 6.7, "magnetic_order": "antiferromagnetic"}, {"method": "vdW-DF3-opt2", "program": "VASP 6.6.1", "values": {"formation energy": -3.478}, "minus_measured": {"formation energy": 0.27}, "volume_above_measured_percent": -4.2, "magnetic_order": "ferromagnetic"}, {"method": "BEEF-vdW, with its ensemble's spread", "program": "VASP 6.6.1", "relaxed_again_from": "r²SCAN+U", "magnetic_order_of_its_ground_state": "antiferromagnetic", "uncertainty_of_the_calculation": {"formation energy": 0.52}, "values": {"formation energy": -3.345}, "minus_measured": {"formation energy": 0.403}}], "meta-GGAs": [{"method": "MS2", "program": "VASP 6.6.1", "values": {"formation energy": -3.236}, "minus_measured": {"formation energy": 0.512}, "volume_above_measured_percent": -2.6, "magnetic_order": "antiferromagnetic, undecided"}, {"method": "revTPSS", "program": "VASP 6.6.1", "notes": ["In our tests this functional took one or more elements, which it isn't run on, to energies that seem too low by over 0.1 eV per atom. A compound could do the same."], "values": {"formation energy": -3.212}, "minus_measured": {"formation energy": 0.536}, "volume_above_measured_percent": -4.6, "magnetic_order": "ferromagnetic"}, {"method": "r²SCAN", "program": "our DFT code", "values": {"formation energy": -3.671, "cohesive energy": 7.39}, "minus_measured": {"formation energy": 0.077, "cohesive energy": 0.08}, "volume_above_measured_percent": 0.1, "magnetic_order": "antiferromagnetic", "vCPU_hours": 3.2, "longest_run": "Our DFT code, r²SCAN relaxation (6 atoms, 256 k-points, spin-polarised, 11 steps): 4.8 min on 16 vCPUs (AMD EPYC)"}, {"method": "r²SCAN+D3", "program": "our DFT code", "values": {"formation energy": -3.665}, "minus_measured": {"formation energy": 0.083}, "volume_above_measured_percent": -0.7, "magnetic_order": "antiferromagnetic", "vCPU_hours": 2.9, "longest_run": "Our DFT code, r²SCAN+D3 relaxation (6 atoms, 256 k-points, spin-polarised, 11 steps): 3.1 min on 16 vCPUs (Intel Xeon)"}, {"method": "r²SCAN+D4", "program": "our DFT code", "values": {"formation energy": -3.699}, "minus_measured": {"formation energy": 0.049}, "volume_above_measured_percent": -0.6, "magnetic_order": "antiferromagnetic", "vCPU_hours": 2.8, "longest_run": "Our DFT code, r²SCAN+D4 relaxation (6 atoms, 256 k-points, spin-polarised, 11 steps): 2.9 min on 16 vCPUs (Intel Xeon)"}, {"method": "r²SCAN+rVV10", "program": "our DFT code", "values": {"formation energy": -3.692, "cohesive energy": 7.59}, "minus_measured": {"formation energy": 0.056, "cohesive energy": 0.28}, "volume_above_measured_percent": -0.9, "magnetic_order": "antiferromagnetic", "vCPU_hours": 5.6, "longest_run": "Our DFT code, r²SCAN+rVV10 relaxation (12 atoms, 120 k-points, spin-polarised, 10 steps): 3.1 min on 16 vCPUs (AMD EPYC)"}, {"method": "r²SCAN+rVV10, corrected for spin–orbit coupling", "program": "our DFT code", "structure_from": "r²SCAN+rVV10", "spin_orbit_shift_from": {"formation energy": "r²SCAN+rVV10+SOC in our DFT code"}, "values": {"formation energy": -3.7}, "minus_measured": {"formation energy": 0.048}, "vCPU_hours": 0.85, "longest_run": "Our DFT code, r²SCAN+rVV10+SOC single point with band energies (6 atoms, 160 k-points, bands at 14 k-points): 1.7 min on 16 vCPUs (Intel Xeon)"}, {"method": "r²SCAN, corrected for spin–orbit coupling", "program": "our DFT code", "structure_from": "r²SCAN", "spin_orbit_shift_from": {"formation energy": "r²SCAN+SOC in our DFT code"}, "values": {"formation energy": -3.677}, "minus_measured": {"formation energy": 0.071}, "vCPU_hours": 0.75, "longest_run": "Our DFT code, r²SCAN+SOC single point with band energies (6 atoms, 160 k-points, bands at 14 k-points): 2.3 min on 4 vCPUs (AMD EPYC)"}], "functionals with a Hubbard U": [{"method": "r²SCAN+U", "program": "our DFT code", "is_fitted_to_such_measurements": true, "notes": ["The formation energy isn't corrected for the coupling, since this method fits the reference for elemental U to measurements.", "The reference energies of O₂, F₂, Cl₂ and each metal with a U, and most values of U, were fitted to measured formation enthalpies, which may have included this crystal's."], "values": {"formation energy": -3.682}, "minus_measured": {"formation energy": 0.066}, "volume_above_measured_percent": 1.0, "magnetic_order": "antiferromagnetic", "vCPU_hours": 1.1, "longest_run": "Our DFT code, r²SCAN+U relaxation (3 atoms, 8×8×8 k-mesh, spin-polarised, 11 steps): 84 s on 4 vCPUs (AMD EPYC)"}], "hybrid functionals": [{"method": "B3LYP", "program": "our DFT code", "notes": ["Elemental U has several states of the f electrons in B3LYP, and we haven't checked that the lowest is found. So a formation energy is less sure than usual."], "values": {"formation energy": -4.047}, "minus_measured": {"formation energy": -0.299}, "volume_above_measured_percent": 3.0, "magnetic_order": "antiferromagnetic", "vCPU_hours": 9.9, "longest_run": "Our DFT code, B3LYP relaxation (6 atoms, 108 k-points, spin-polarised, 7 steps): 9.6 min on 16 vCPUs (Intel Xeon)"}, {"method": "HSE06", "program": "our DFT code", "notes": ["Elemental U has several states of the f electrons in HSE06, and we haven't checked that the lowest is found. So a formation energy is less sure than usual."], "values": {"formation energy": -3.785}, "minus_measured": {"formation energy": -0.037}, "volume_above_measured_percent": -0.5, "magnetic_order": "antiferromagnetic", "vCPU_hours": 8.1, "longest_run": "Our DFT code, HSE06 relaxation (6 atoms, 108 k-points, spin-polarised, 6 steps): 7.5 min on 16 vCPUs (Intel Xeon)"}, {"method": "HSE06+D3", "program": "our DFT code", "notes": ["Elemental U has several states of the f electrons in HSE06+D3, and we haven't checked that the lowest is found. So a formation energy is less sure than usual."], "values": {"formation energy": -3.666}, "minus_measured": {"formation energy": 0.082}, "volume_above_measured_percent": -2.7, "magnetic_order": "antiferromagnetic", "vCPU_hours": 12, "longest_run": "Our DFT code, HSE06+D3 relaxation (6 atoms, 108 k-points, spin-polarised, 7 steps): 15 min on 16 vCPUs (AMD EPYC)"}, {"method": "HSEsol", "program": "our DFT code", "notes": ["Elemental U has several states of the f electrons in HSEsol, and we haven't checked that the lowest is found. So a formation energy is less sure than usual."], "values": {"formation energy": -3.781}, "minus_measured": {"formation energy": -0.033}, "volume_above_measured_percent": -2.7, "magnetic_order": "antiferromagnetic", "vCPU_hours": 8.7, "longest_run": "Our DFT code, HSEsol relaxation (6 atoms, 108 k-points, spin-polarised, 7 steps): 9.7 min on 16 vCPUs (AMD EPYC)"}, {"method": "PBE0", "program": "our DFT code", "notes": ["Elemental U has several states of the f electrons in PBE0, and we haven't checked that the lowest is found. So a formation energy is less sure than usual."], "values": {"formation energy": -3.85}, "minus_measured": {"formation energy": -0.102}, "volume_above_measured_percent": -0.4, "magnetic_order": "antiferromagnetic", "vCPU_hours": 9.7, "longest_run": "Our DFT code, PBE0 relaxation (6 atoms, 108 k-points, spin-polarised, 7 steps): 6.6 min on 16 vCPUs (AMD EPYC)"}, {"method": "r²SCAN0", "program": "our DFT code", "notes": ["Elemental U has several states of the f electrons in r²SCAN0, and we haven't checked that the lowest is found. So a formation energy is less sure than usual."], "values": {"formation energy": -4.207}, "minus_measured": {"formation energy": -0.459}, "volume_above_measured_percent": -0.4, "magnetic_order": "antiferromagnetic", "vCPU_hours": 8.6, "longest_run": "Our DFT code, r²SCAN0 relaxation (6 atoms, 108 k-points, spin-polarised, 7 steps): 7.2 min on 16 vCPUs (AMD EPYC)"}, {"method": "r²SCANh", "program": "our DFT code", "notes": ["Elemental U has several states of the f electrons in r²SCANh, and we haven't checked that the lowest is found. So a formation energy is less sure than usual."], "values": {"formation energy": -3.886}, "minus_measured": {"formation energy": -0.138}, "volume_above_measured_percent": 0.1, "magnetic_order": "antiferromagnetic", "vCPU_hours": 7.1, "longest_run": "Our DFT code, r²SCAN relaxation (6 atoms, 256 k-points, spin-polarised, 11 steps): 4.8 min on 16 vCPUs (AMD EPYC)"}, {"method": "HSE06, corrected for spin–orbit coupling", "program": "our DFT code", "structure_from": "HSE06", "spin_orbit_shift_from": {"formation energy": "r²SCAN+SOC in our DFT code"}, "notes": ["Elemental U has several states of the f electrons in HSE06, and we haven't checked that the lowest is found. So a formation energy is less sure than usual."], "values": {"formation energy": -3.791}, "minus_measured": {"formation energy": -0.043}, "vCPU_hours": 0.99, "longest_run": "Our DFT code, r²SCAN+SOC single point with band energies (6 atoms, 160 k-points, with a search for the band edges over many further k-points): 3.1 min on 16 vCPUs (Intel Xeon)"}], "the RPA": [{"method": "RPA", "program": "VASP 6.6.1", "structure_from": "r²SCAN+U", "magnetic_order_of_its_ground_state": "antiferromagnetic", "qualified_as": {"formation energy": "from α-U and O₂ molecules"}, "uncertainty_of_the_calculation": {"formation energy": 0.21}, "notes": ["In our tests VASP's RPA missed the measured formation enthalpies of seven relaxed compounds of Th, U, Np and Pu by 0.20 eV per atom on average, mostly by binding them too weakly, and r²SCAN by 0.07.", "In our tests on six magnetic compounds with O, S or F and no f element, VASP's RPA missed the measured formation enthalpies by 0.05 eV per atom on average (r²SCAN by 0.08), and bound NiO 0.12 too weakly.", "The RPA's orbitals, r²SCAN's and not PBEsol's, were chosen here partly because they matched measured energies and volumes slightly better, in tests that may have included this crystal."], "values": {"formation energy": -3.31}, "minus_measured": {"formation energy": 0.44}}]}, "without_a_value": [{"methods": ["AM05 in VASP"], "why": "It ran, and gave no value of this that we count. Its report says: Elemental O couldn't be calculated in AM05, so there is no formation energy."}, {"methods": ["LAK in VASP"], "why": "It gave no result. The structure did not settle into a minimum."}, {"methods": ["r²SCAN-L in VASP"], "why": "Our set-up doesn't run it."}, {"methods": ["OFR2 in VASP"], "why": "Our set-up doesn't run it."}, {"methods": ["r²SCAN in ABINIT"], "why": "Our set-up doesn't run it."}, {"methods": ["AFQMC on cohesion"], "why": "Our set-up doesn't run it: This set-up of AFQMC has no energy for a free atom of U."}, {"methods": ["diffusion Monte Carlo on cohesion"], "why": "Our set-up doesn't run it: This tool has no energy for a free atom of U."}], "notes_on_the_results": {"notes": ["The ground states with a U are in r²SCAN+U (U = 1 eV on uranium)."]}}